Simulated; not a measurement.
{"formula": "AgBiP2Se6", "space_group": "R-3", "property": "cell", "units": {"volume": "Å³ per atom", "a": "Å", "c": "Å"}, "notes": ["The measured volume is a single paper's, mostly at room temperature, and other papers' can differ from it by 1 or 2%.", "A calculated cell leaves out zero-point and thermal expansion, unless its method names them.", "The starting structure is a measured one from the Crystallography Open Database, with 20 atoms in the primitive cell.", "A method without structure_from relaxed the crystal itself. Its time sums all of its runs on this crystal, with any search of magnetic orders. A method with structure_from starts from that ground state, whose runs its time leaves out, and so does one with relaxed_again_from, which then relaxes the crystal by its own method. Runs on elements and free atoms, which many crystals share, are mostly left out too. Machines differ, so like runs' times can differ severalfold. K-points are counted before symmetry."], "caution": "Some of these results are doubtful; see the notes after them.", "measured": [{"quantity": "volume", "value": 25.3, "conditions": "at an unlisted temperature", "source": "Gave et al., Inorganic Chemistry, 2005; COD 4327327"}, {"quantity": "a", "value": 6.652, "conditions": "at an unlisted temperature", "source": "Gave et al., Inorganic Chemistry, 2005; COD 4327327"}, {"quantity": "c", "value": 39.615, "conditions": "at an unlisted temperature", "source": "Gave et al., Inorganic Chemistry, 2005; COD 4327327"}], "calculated": {"the local density approximation": [{"method": "LDA", "program": "our DFT code", "values": {"volume": 23.83, "a": 6.545, "c": 38.542}, "minus_measured": {"volume": -1.47, "a": -0.107, "c": -1.073}, "volume_above_measured_percent": -5.8, "vCPU_hours": 0.15, "longest_run": "Our DFT code, LDA relaxation (20 atoms, 25 k-points, 10 steps): 24 s on 4 vCPUs (AMD EPYC)"}], "GGAs": [{"method": "AM05", "program": "VASP 6.6.1", "caution": "Some of these results are doubtful; see the notes after them.", "values": {"volume": 41.91}, "minus_measured": {"volume": 16.61}, "volume_above_measured_percent": 65.7}, {"method": "BLYP", "program": "our DFT code", "caution": "Some of these results are doubtful; see the notes after them.", "values": {"volume": 53.68}, "minus_measured": {"volume": 28.38}, "volume_above_measured_percent": 112.2, "vCPU_hours": 1.4, "longest_run": "Our DFT code, BLYP relaxation (20 atoms, 25 k-points, 29 steps): 2.3 min on 4 vCPUs (AMD EPYC)"}, {"method": "PBE", "program": "VASP 6.6.1", "values": {"volume": 29.71, "a": 6.751, "c": 45.17}, "minus_measured": {"volume": 4.41, "a": 0.099, "c": 5.555}, "volume_above_measured_percent": 17.4}, {"method": "PBE", "program": "our DFT code", "values": {"volume": 29.78, "a": 6.751, "c": 45.271}, "minus_measured": {"volume": 4.48, "a": 0.099, "c": 5.656}, "volume_above_measured_percent": 17.7, "vCPU_hours": 0.28, "longest_run": "Our DFT code, PBE relaxation (20 atoms, 25 k-points, 11 steps): 35 s on 4 vCPUs (AMD EPYC)"}, {"method": "PBEsol", "program": "our DFT code", "values": {"volume": 25.19, "a": 6.604, "c": 40.013}, "minus_measured": {"volume": -0.11, "a": -0.048, "c": 0.398}, "volume_above_measured_percent": -0.4, "vCPU_hours": 0.29, "longest_run": "Our DFT code, PBEsol relaxation (20 atoms, 25 k-points, 10 steps): 28 s on 4 vCPUs (AMD EPYC)"}, {"method": "PBEsol", "program": "VASP 6.6.1", "values": {"volume": 25.14, "a": 6.605, "c": 39.924}, "minus_measured": {"volume": -0.16, "a": -0.047, "c": 0.309}, "volume_above_measured_percent": -0.6}, {"method": "revPBE", "program": "our DFT code", "caution": "Some of these results are doubtful; see the notes after them.", "values": {"volume": 39.15, "a": 6.853, "c": 57.76}, "minus_measured": {"volume": 13.85, "a": 0.201, "c": 18.145}, "volume_above_measured_percent": 54.7, "vCPU_hours": 0.46, "longest_run": "Our DFT code, revPBE relaxation (20 atoms, 25 k-points, 14 steps): 59 s on 4 vCPUs (AMD EPYC)"}, {"method": "RPBE", "program": "our DFT code", "caution": "Some of these results are doubtful; see the notes after them.", "values": {"volume": 36.03, "a": 6.881, "c": 52.721}, "minus_measured": {"volume": 10.73, "a": 0.229, "c": 13.106}, "volume_above_measured_percent": 42.4, "vCPU_hours": 0.46, "longest_run": "Our DFT code, RPBE relaxation (20 atoms, 25 k-points, 10 steps): 37 s on 4 vCPUs (AMD EPYC)"}], "GGAs with dispersion forces": [{"method": "BEEF-vdW", "program": "VASP 6.6.1", "values": {"volume": 29.12, "a": 6.823, "c": 43.332}, "minus_measured": {"volume": 3.82, "a": 0.171, "c": 3.717}, "volume_above_measured_percent": 15.1}, {"method": "optB86b-vdW", "program": "VASP 6.6.1", "values": {"volume": 25.49, "a": 6.679, "c": 39.586}, "minus_measured": {"volume": 0.19, "a": 0.027, "c": -0.029}, "volume_above_measured_percent": 0.7}, {"method": "optB88-vdW", "program": "VASP 6.6.1", "values": {"volume": 26.12, "a": 6.733, "c": 39.911}, "minus_measured": {"volume": 0.82, "a": 0.081, "c": 0.296}, "volume_above_measured_percent": 3.2}, {"method": "PBE+D3", "program": "our DFT code", "values": {"volume": 24.77, "a": 6.637, "c": 38.954}, "minus_measured": {"volume": -0.53, "a": -0.015, "c": -0.661}, "volume_above_measured_percent": -2.1, "vCPU_hours": 0.19, "longest_run": "Our DFT code, PBE+D3 relaxation (20 atoms, 25 k-points, 9 steps): 26 s on 4 vCPUs (AMD EPYC)"}, {"method": "rev-vdW-DF2", "program": "VASP 6.6.1", "values": {"volume": 25.56, "a": 6.689, "c": 39.579}, "minus_measured": {"volume": 0.26, "a": 0.037, "c": -0.036}, "volume_above_measured_percent": 1.0}, {"method": "revPBE+D3", "program": "our DFT code", "values": {"volume": 23.83, "a": 6.601, "c": 37.893}, "minus_measured": {"volume": -1.47, "a": -0.051, "c": -1.722}, "volume_above_measured_percent": -5.8, "vCPU_hours": 0.25, "longest_run": "Our DFT code, revPBE+D3 relaxation (20 atoms, 25 k-points, 9 steps): 24 s on 4 vCPUs (AMD EPYC)"}, {"method": "rVV10", "program": "VASP 6.6.1", "values": {"volume": 26.39, "a": 6.786, "c": 39.698}, "minus_measured": {"volume": 1.09, "a": 0.134, "c": 0.083}, "volume_above_measured_percent": 4.3}, {"method": "vdW-DF-cx", "program": "VASP 6.6.1", "values": {"volume": 24.91, "a": 6.635, "c": 39.198}, "minus_measured": {"volume": -0.39, "a": -0.017, "c": -0.417}, "volume_above_measured_percent": -1.5}, {"method": "vdW-DF2", "program": "VASP 6.6.1", "values": {"volume": 29.23, "a": 6.975, "c": 41.614}, "minus_measured": {"volume": 3.93, "a": 0.323, "c": 1.999}, "volume_above_measured_percent": 15.5}, {"method": "vdW-DF3-opt2", "program": "VASP 6.6.1", "values": {"volume": 25.26, "a": 6.674, "c": 39.294}, "minus_measured": {"volume": -0.04, "a": 0.022, "c": -0.321}, "volume_above_measured_percent": -0.2}], "meta-GGAs": [{"method": "LAK", "program": "VASP 6.6.1", "values": {"volume": 28.12, "a": 6.849, "c": 41.527}, "minus_measured": {"volume": 2.82, "a": 0.197, "c": 1.912}, "volume_above_measured_percent": 11.1}, {"method": "MS2", "program": "VASP 6.6.1", "values": {"volume": 27.18, "a": 6.668, "c": 42.345}, "minus_measured": {"volume": 1.88, "a": 0.016, "c": 2.73}, "volume_above_measured_percent": 7.4}, {"method": "OFR2", "program": "VASP 6.6.1", "values": {"volume": 25.55, "a": 6.632, "c": 40.251}, "minus_measured": {"volume": 0.25, "a": -0.02, "c": 0.636}, "volume_above_measured_percent": 1.0}, {"method": "revTPSS", "program": "VASP 6.6.1", "values": {"volume": 27.33, "a": 6.659, "c": 42.7}, "minus_measured": {"volume": 2.03, "a": 0.007, "c": 3.085}, "volume_above_measured_percent": 8.0}, {"method": "r²SCAN", "program": "our DFT code", "values": {"volume": 27.2, "a": 6.711, "c": 41.838}, "minus_measured": {"volume": 1.9, "a": 0.059, "c": 2.223}, "volume_above_measured_percent": 7.5, "vCPU_hours": 0.51, "longest_run": "Our DFT code, r²SCAN single point with band energies (20 atoms, 25 k-points, bands at 33 k-points): 25 s on 16 vCPUs (AMD EPYC)"}, {"method": "r²SCAN", "program": "VASP 6.6.1", "values": {"volume": 27.16, "a": 6.709, "c": 41.802}, "minus_measured": {"volume": 1.86, "a": 0.057, "c": 2.187}, "volume_above_measured_percent": 7.4}, {"method": "r²SCAN", "program": "ABINIT 10.8.3", "values": {"volume": 27.12, "a": 6.708, "c": 41.757}, "minus_measured": {"volume": 1.82, "a": 0.056, "c": 2.142}, "volume_above_measured_percent": 7.2}, {"method": "r²SCAN+D3", "program": "our DFT code", "values": {"volume": 25.61, "a": 6.662, "c": 39.984}, "minus_measured": {"volume": 0.31, "a": 0.01, "c": 0.369}, "volume_above_measured_percent": 1.2, "vCPU_hours": 0.61, "longest_run": "Our DFT code, r²SCAN+D3 relaxation (20 atoms, 25 k-points, 9 steps): 53 s on 16 vCPUs (Intel Xeon)"}, {"method": "r²SCAN+D4", "program": "our DFT code", "values": {"volume": 25.92, "a": 6.673, "c": 40.329}, "minus_measured": {"volume": 0.62, "a": 0.021, "c": 0.714}, "volume_above_measured_percent": 2.5, "vCPU_hours": 0.48, "longest_run": "Our DFT code, r²SCAN+D4 single point with band energies (20 atoms, 25 k-points, bands at 33 k-points): 21 s on 16 vCPUs (AMD EPYC)"}, {"method": "r²SCAN+rVV10", "program": "our DFT code", "values": {"volume": 25.67, "a": 6.665, "c": 40.044}, "minus_measured": {"volume": 0.37, "a": 0.013, "c": 0.429}, "volume_above_measured_percent": 1.5, "vCPU_hours": 0.35, "longest_run": "Our DFT code, r²SCAN+rVV10 single point with band energies (20 atoms, 25 k-points, bands at 41 k-points): 13 s on 16 vCPUs (AMD EPYC)"}, {"method": "r²SCAN-L", "program": "VASP 6.6.1", "values": {"volume": 27.15, "a": 6.723, "c": 41.615}, "minus_measured": {"volume": 1.85, "a": 0.071, "c": 2.0}, "volume_above_measured_percent": 7.3}, {"method": "SCAN", "program": "VASP 6.6.1", "values": {"volume": 26.64, "a": 6.692, "c": 41.218}, "minus_measured": {"volume": 1.34, "a": 0.04, "c": 1.603}, "volume_above_measured_percent": 5.3}], "hybrid functionals": [{"method": "B3LYP", "program": "our DFT code", "caution": "Some of these results are doubtful; see the notes after them.", "values": {"volume": 48.4}, "minus_measured": {"volume": 23.1}, "volume_above_measured_percent": 91.3, "vCPU_hours": 5.7, "longest_run": "Our DFT code, B3LYP relaxation (20 atoms, 16 k-points, 22 steps): 8.9 min on 16 vCPUs (Intel Xeon)"}, {"method": "HSE06", "program": "our DFT code", "values": {"volume": 29.04, "a": 6.715, "c": 44.614}, "minus_measured": {"volume": 3.74, "a": 0.063, "c": 4.999}, "volume_above_measured_percent": 14.8, "vCPU_hours": 2.1, "longest_run": "Our DFT code, HSE06 relaxation (20 atoms, 16 k-points, 9 steps): 2.4 min on 16 vCPUs (Intel Xeon)"}, {"method": "HSE06", "program": "VASP 6.6.1", "values": {"volume": 28.64, "a": 6.71, "c": 44.077}, "minus_measured": {"volume": 3.34, "a": 0.058, "c": 4.462}, "volume_above_measured_percent": 13.2}, {"method": "HSE06+D3", "program": "our DFT code", "values": {"volume": 24.14, "a": 6.585, "c": 38.574}, "minus_measured": {"volume": -1.16, "a": -0.067, "c": -1.041}, "volume_above_measured_percent": -4.6, "vCPU_hours": 0.91, "longest_run": "Our DFT code, HSE06+D3 relaxation (20 atoms, 16 k-points, 7 steps): 79 s on 16 vCPUs (Intel Xeon)"}, {"method": "HSEsol", "program": "our DFT code", "values": {"volume": 25.75, "a": 6.615, "c": 40.772}, "minus_measured": {"volume": 0.45, "a": -0.037, "c": 1.157}, "volume_above_measured_percent": 1.8, "vCPU_hours": 5.7, "longest_run": "Our DFT code, HSEsol relaxation (20 atoms, 16 k-points, 11 steps): 17 min on 16 vCPUs (AMD EPYC)"}, {"method": "PBE0", "program": "our DFT code", "values": {"volume": 29.05, "a": 6.711, "c": 44.676}, "minus_measured": {"volume": 3.75, "a": 0.059, "c": 5.061}, "volume_above_measured_percent": 14.8, "vCPU_hours": 2.2, "longest_run": "Our DFT code, PBE0 relaxation (20 atoms, 16 k-points, 10 steps): 3.6 min on 16 vCPUs (AMD EPYC)"}, {"method": "r²SCAN0", "program": "our DFT code", "values": {"volume": 27.16, "a": 6.693, "c": 42.01}, "minus_measured": {"volume": 1.86, "a": 0.041, "c": 2.395}, "volume_above_measured_percent": 7.3, "vCPU_hours": 1.9, "longest_run": "Our DFT code, r²SCAN0 relaxation (20 atoms, 16 k-points, 7 steps): 3.6 min on 16 vCPUs (Intel Xeon)"}, {"method": "r²SCANh", "program": "our DFT code", "values": {"volume": 27.18, "a": 6.702, "c": 41.914}, "minus_measured": {"volume": 1.88, "a": 0.05, "c": 2.299}, "volume_above_measured_percent": 7.4, "vCPU_hours": 1.2, "longest_run": "Our DFT code, r²SCANh single point with band energies (20 atoms, 25 k-points, bands at 3 k-points): 68 s on 16 vCPUs (Intel Xeon)"}]}, "notes_on_the_results": {"notes_on_several_methods": [{"methods": ["AM05", "BLYP", "revPBE", "RPBE", "B3LYP"], "note": "Its relaxation moved far from the starting structure, so its bonding may differ from the real crystal's."}, {"methods": ["AM05", "BLYP", "revPBE", "RPBE", "B3LYP"], "note": "Its layers, chains or molecules are all but unbound in this functional, so its volume probably depends on where the relaxation stopped."}]}}